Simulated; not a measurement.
{"formula": "GaP", "space_group": "F-43m", "property": "thermal conductivity of the lattice", "units": {"thermal conductivity of the lattice": "W/(m K)"}, "notes": ["Defects scatter too, so a real sample's value tends to lie below a perfect crystal's.", "The starting structure is a measured one from the Crystallography Open Database, with 2 atoms in the primitive cell.", "A method without structure_from relaxed the crystal itself. Its time sums all of its runs on this crystal, with any search of magnetic orders. A method with structure_from starts from that ground state, whose runs its time leaves out, and so does one with relaxed_again_from, which then relaxes the crystal by its own method. Runs on elements and free atoms, which many crystals share, are mostly left out too. Machines differ, so like runs' times can differ severalfold. K-points are counted before symmetry."], "measured": [{"quantity": "thermal conductivity of the lattice", "value": 110, "conditions": "roughly, at 300 K", "source": "quoted by Wang et al., Nanophotonics, 2024"}], "calculated": {"other methods": [{"method": "Slack's formula on r²SCAN's elastic constants, at 300 K", "program": "dft", "structure_from": "r²SCAN", "calculation": "Christoffel's equation for sound", "notes": ["This is Slack's formula, with a Grüneisen parameter that is only guessed from Poisson's ratio. No scattering of phonons was calculated, and it is often over twofold off."], "values": {"thermal conductivity of the lattice": 43.1}, "minus_measured": {"thermal conductivity of the lattice": -66.9}, "vCPU_hours": 0.016, "longest_run": "r²SCAN relaxation in a fixed cell for the elastic constants (2 atoms, 432 k-points, 3 steps): 7 s on 4 vCPUs (Intel Xeon)"}]}}